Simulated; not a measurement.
{"formula": "ZnF2", "space_group": "P4_2/mnm", "property": "stiffness", "units": {"elastic constant C₁₁": "GPa", "elastic constant C₁₂": "GPa", "elastic constant C₁₃": "GPa", "elastic constant C₃₃": "GPa", "elastic constant C₄₄": "GPa", "elastic constant C₆₆": "GPa"}, "notes": ["The starting structure is a measured one from the Crystallography Open Database, with 6 atoms in the primitive cell.", "A method without structure_from relaxed the crystal itself. Its time sums all of its runs on this crystal, with any search of magnetic orders. A method with structure_from starts from that ground state, whose runs its time leaves out, and so does one with relaxed_again_from, which then relaxes the crystal by its own method. Runs on elements and free atoms, which many crystals share, are mostly left out too. Machines differ, so like runs' times can differ severalfold. K-points are counted before symmetry."], "measured": [{"quantity": "elastic constant C₁₁", "value": 125.5, "source": "quoted by Gan et al., arXiv:2209.10087, 2022"}, {"quantity": "elastic constant C₁₂", "value": 91.8, "source": "quoted by Gan et al., arXiv:2209.10087, 2022"}, {"quantity": "elastic constant C₁₃", "value": 83, "source": "quoted by Gan et al., arXiv:2209.10087, 2022"}, {"quantity": "elastic constant C₃₃", "value": 192.2, "source": "quoted by Gan et al., arXiv:2209.10087, 2022"}, {"quantity": "elastic constant C₄₄", "value": 39.5, "source": "quoted by Gan et al., arXiv:2209.10087, 2022"}, {"quantity": "elastic constant C₆₆", "value": 80.7, "source": "quoted by Gan et al., arXiv:2209.10087, 2022"}], "calculated": {"the local density approximation": [{"method": "LDA", "program": "our DFT code", "structure_from": "LDA", "calculation": "small strains", "values": {"elastic constant C₁₁": 138, "elastic constant C₁₂": 120, "elastic constant C₁₃": 109, "elastic constant C₃₃": 223, "elastic constant C₄₄": 37.6, "elastic constant C₆₆": 92.0}, "minus_measured": {"elastic constant C₁₁": 12, "elastic constant C₁₂": 28, "elastic constant C₁₃": 26, "elastic constant C₃₃": 31, "elastic constant C₄₄": -1.9, "elastic constant C₆₆": 11.3}, "vCPU_hours": 0.073, "longest_run": "Our DFT code, LDA relaxation in a fixed cell for the elastic constants (6 atoms, 300 k-points, 5 steps): 26 s on 4 vCPUs (Intel Xeon)"}], "GGAs": [{"method": "AM05", "program": "VASP 6.6.1", "structure_from": "AM05", "calculation": "small strains", "values": {"elastic constant C₁₁": 121, "elastic constant C₁₂": 85.5, "elastic constant C₁₃": 88.0, "elastic constant C₃₃": 193, "elastic constant C₄₄": 34.1, "elastic constant C₆₆": 77.6}, "minus_measured": {"elastic constant C₁₁": -4, "elastic constant C₁₂": -6.3, "elastic constant C₁₃": 5.0, "elastic constant C₃₃": 1, "elastic constant C₄₄": -5.4, "elastic constant C₆₆": -3.1}}, {"method": "BLYP", "program": "our DFT code", "structure_from": "BLYP", "calculation": "small strains", "values": {"elastic constant C₁₁": 106, "elastic constant C₁₂": 72.5, "elastic constant C₁₃": 76.9, "elastic constant C₃₃": 175, "elastic constant C₄₄": 30.5, "elastic constant C₆₆": 68.7}, "minus_measured": {"elastic constant C₁₁": -20, "elastic constant C₁₂": -19.3, "elastic constant C₁₃": -6.1, "elastic constant C₃₃": -17, "elastic constant C₄₄": -9.0, "elastic constant C₆₆": -12.0}, "vCPU_hours": 0.026, "longest_run": "Our DFT code, BLYP relaxation in a fixed cell for the elastic constants (6 atoms, 216 k-points, 3 steps): 6 s on 4 vCPUs (Intel Xeon)"}, {"method": "PBE", "program": "our DFT code", "structure_from": "PBE", "calculation": "small strains", "values": {"elastic constant C₁₁": 111, "elastic constant C₁₂": 79.0, "elastic constant C₁₃": 81.6, "elastic constant C₃₃": 180, "elastic constant C₄₄": 31.7, "elastic constant C₆₆": 72.3}, "minus_measured": {"elastic constant C₁₁": -14, "elastic constant C₁₂": -12.8, "elastic constant C₁₃": -1.4, "elastic constant C₃₃": -12, "elastic constant C₄₄": -7.8, "elastic constant C₆₆": -8.4}, "vCPU_hours": 0.037, "longest_run": "Our DFT code, PBE relaxation in a fixed cell for the elastic constants (6 atoms, 250 k-points, 4 steps): 10 s on 4 vCPUs (Intel Xeon)"}, {"method": "PBEsol", "program": "our DFT code", "structure_from": "PBEsol", "calculation": "small strains", "values": {"elastic constant C₁₁": 125, "elastic constant C₁₂": 95.9, "elastic constant C₁₃": 93.7, "elastic constant C₃₃": 198, "elastic constant C₄₄": 34.5, "elastic constant C₆₆": 81.3}, "minus_measured": {"elastic constant C₁₁": 0, "elastic constant C₁₂": 4.1, "elastic constant C₁₃": 10.7, "elastic constant C₃₃": 6, "elastic constant C₄₄": -5.0, "elastic constant C₆₆": 0.6}, "vCPU_hours": 0.031, "longest_run": "Our DFT code, PBEsol relaxation in a fixed cell for the elastic constants (6 atoms, 250 k-points, 5 steps): 8 s on 4 vCPUs (AMD EPYC)"}, {"method": "revPBE", "program": "our DFT code", "structure_from": "revPBE", "calculation": "small strains", "values": {"elastic constant C₁₁": 95.5, "elastic constant C₁₂": 62.1, "elastic constant C₁₃": 71.7, "elastic constant C₃₃": 168, "elastic constant C₄₄": 29.3, "elastic constant C₆₆": 64.8}, "minus_measured": {"elastic constant C₁₁": -30.0, "elastic constant C₁₂": -29.7, "elastic constant C₁₃": -11.3, "elastic constant C₃₃": -24, "elastic constant C₄₄": -10.2, "elastic constant C₆₆": -15.9}, "vCPU_hours": 0.057, "longest_run": "Our DFT code, revPBE relaxation in a fixed cell for the elastic constants (6 atoms, 216 k-points, 3 steps): 20 s on 4 vCPUs (Intel Xeon)"}, {"method": "RPBE", "program": "our DFT code", "structure_from": "RPBE", "calculation": "small strains", "values": {"elastic constant C₁₁": 91.0, "elastic constant C₁₂": 58.0, "elastic constant C₁₃": 69.2, "elastic constant C₃₃": 164, "elastic constant C₄₄": 28.3, "elastic constant C₆₆": 62.6}, "minus_measured": {"elastic constant C₁₁": -34.5, "elastic constant C₁₂": -33.8, "elastic constant C₁₃": -13.8, "elastic constant C₃₃": -28, "elastic constant C₄₄": -11.2, "elastic constant C₆₆": -18.1}, "vCPU_hours": 0.063, "longest_run": "Our DFT code, RPBE relaxation in a fixed cell for the elastic constants (6 atoms, 216 k-points, 3 steps): 21 s on 4 vCPUs (Intel Xeon)"}], "GGAs with dispersion forces": [{"method": "BEEF-vdW", "program": "VASP 6.6.1", "structure_from": "BEEF-vdW", "calculation": "small strains", "values": {"elastic constant C₁₁": 104, "elastic constant C₁₂": 72.9, "elastic constant C₁₃": 74.5, "elastic constant C₃₃": 168, "elastic constant C₄₄": 31.5, "elastic constant C₆₆": 69.1}, "minus_measured": {"elastic constant C₁₁": -22, "elastic constant C₁₂": -18.9, "elastic constant C₁₃": -8.5, "elastic constant C₃₃": -24, "elastic constant C₄₄": -8.0, "elastic constant C₆₆": -11.6}}, {"method": "optB86b-vdW", "program": "VASP 6.6.1", "structure_from": "optB86b-vdW", "calculation": "small strains", "values": {"elastic constant C₁₁": 121, "elastic constant C₁₂": 96.9, "elastic constant C₁₃": 89.5, "elastic constant C₃₃": 190, "elastic constant C₄₄": 34.1, "elastic constant C₆₆": 79.9}, "minus_measured": {"elastic constant C₁₁": -4, "elastic constant C₁₂": 5.1, "elastic constant C₁₃": 6.5, "elastic constant C₃₃": -2, "elastic constant C₄₄": -5.4, "elastic constant C₆₆": -0.8}}, {"method": "optB88-vdW", "program": "VASP 6.6.1", "structure_from": "optB88-vdW", "calculation": "small strains", "values": {"elastic constant C₁₁": 121, "elastic constant C₁₂": 96.8, "elastic constant C₁₃": 88.5, "elastic constant C₃₃": 188, "elastic constant C₄₄": 34.0, "elastic constant C₆₆": 79.5}, "minus_measured": {"elastic constant C₁₁": -4, "elastic constant C₁₂": 5.0, "elastic constant C₁₃": 5.5, "elastic constant C₃₃": -4, "elastic constant C₄₄": -5.5, "elastic constant C₆₆": -1.2}}, {"method": "PBE+D3", "program": "our DFT code", "structure_from": "PBE+D3", "calculation": "small strains", "values": {"elastic constant C₁₁": 116, "elastic constant C₁₂": 90.8, "elastic constant C₁₃": 86.4, "elastic constant C₃₃": 185, "elastic constant C₄₄": 33.2, "elastic constant C₆₆": 78.1}, "minus_measured": {"elastic constant C₁₁": -10, "elastic constant C₁₂": -1.0, "elastic constant C₁₃": 3.4, "elastic constant C₃₃": -7, "elastic constant C₄₄": -6.3, "elastic constant C₆₆": -2.6}, "vCPU_hours": 0.043, "longest_run": "Our DFT code, PBE+D3 relaxation in a fixed cell for the elastic constants (6 atoms, 250 k-points, 5 steps): 12 s on 4 vCPUs (Intel Xeon)"}, {"method": "rev-vdW-DF2", "program": "VASP 6.6.1", "structure_from": "rev-vdW-DF2", "calculation": "small strains", "values": {"elastic constant C₁₁": 120, "elastic constant C₁₂": 93.2, "elastic constant C₁₃": 87.6, "elastic constant C₃₃": 188, "elastic constant C₄₄": 33.7, "elastic constant C₆₆": 78.6}, "minus_measured": {"elastic constant C₁₁": -6, "elastic constant C₁₂": 1.4, "elastic constant C₁₃": 4.6, "elastic constant C₃₃": -4, "elastic constant C₄₄": -5.8, "elastic constant C₆₆": -2.1}}, {"method": "revPBE+D3", "program": "our DFT code", "structure_from": "revPBE+D3", "calculation": "small strains", "values": {"elastic constant C₁₁": 107, "elastic constant C₁₂": 87.9, "elastic constant C₁₃": 80.8, "elastic constant C₃₃": 175, "elastic constant C₄₄": 32.8, "elastic constant C₆₆": 77.1}, "minus_measured": {"elastic constant C₁₁": -18, "elastic constant C₁₂": -3.9, "elastic constant C₁₃": -2.2, "elastic constant C₃₃": -17, "elastic constant C₄₄": -6.7, "elastic constant C₆₆": -3.6}, "vCPU_hours": 0.031, "longest_run": "Our DFT code, revPBE+D3 relaxation in a fixed cell for the elastic constants (6 atoms, 250 k-points, 5 steps): 8 s on 4 vCPUs (AMD EPYC)"}, {"method": "vdW-DF-cx", "program": "VASP 6.6.1", "structure_from": "vdW-DF-cx", "calculation": "small strains", "values": {"elastic constant C₁₁": 121, "elastic constant C₁₂": 93.6, "elastic constant C₁₃": 89.4, "elastic constant C₃₃": 190, "elastic constant C₄₄": 34.4, "elastic constant C₆₆": 80.0}, "minus_measured": {"elastic constant C₁₁": -4, "elastic constant C₁₂": 1.8, "elastic constant C₁₃": 6.4, "elastic constant C₃₃": -2, "elastic constant C₄₄": -5.1, "elastic constant C₆₆": -0.7}}, {"method": "vdW-DF2", "program": "VASP 6.6.1", "structure_from": "vdW-DF2", "calculation": "small strains", "values": {"elastic constant C₁₁": 109, "elastic constant C₁₂": 82.6, "elastic constant C₁₃": 78.7, "elastic constant C₃₃": 170, "elastic constant C₄₄": 30.3, "elastic constant C₆₆": 70.5}, "minus_measured": {"elastic constant C₁₁": -16, "elastic constant C₁₂": -9.2, "elastic constant C₁₃": -4.3, "elastic constant C₃₃": -22, "elastic constant C₄₄": -9.2, "elastic constant C₆₆": -10.2}}, {"method": "vdW-DF3-opt2", "program": "VASP 6.6.1", "structure_from": "vdW-DF3-opt2", "calculation": "small strains", "values": {"elastic constant C₁₁": 122, "elastic constant C₁₂": 96.9, "elastic constant C₁₃": 90.1, "elastic constant C₃₃": 192, "elastic constant C₄₄": 34.0, "elastic constant C₆₆": 80.1}, "minus_measured": {"elastic constant C₁₁": -4, "elastic constant C₁₂": 5.1, "elastic constant C₁₃": 7.1, "elastic constant C₃₃": 0, "elastic constant C₄₄": -5.5, "elastic constant C₆₆": -0.6}}], "meta-GGAs": [{"method": "LAK", "program": "VASP 6.6.1", "structure_from": "LAK", "calculation": "small strains", "values": {"elastic constant C₁₁": 146, "elastic constant C₁₂": 101, "elastic constant C₁₃": 99.4, "elastic constant C₃₃": 206, "elastic constant C₄₄": 35.8, "elastic constant C₆₆": 78.4}, "minus_measured": {"elastic constant C₁₁": 20, "elastic constant C₁₂": 9, "elastic constant C₁₃": 16.4, "elastic constant C₃₃": 14, "elastic constant C₄₄": -3.7, "elastic constant C₆₆": -2.3}}, {"method": "MS2", "program": "VASP 6.6.1", "structure_from": "MS2", "calculation": "small strains", "values": {"elastic constant C₁₁": 134, "elastic constant C₁₂": 96.1, "elastic constant C₁₃": 98.0, "elastic constant C₃₃": 204, "elastic constant C₄₄": 34.8, "elastic constant C₆₆": 79.8}, "minus_measured": {"elastic constant C₁₁": 8, "elastic constant C₁₂": 4.3, "elastic constant C₁₃": 15.0, "elastic constant C₃₃": 12, "elastic constant C₄₄": -4.7, "elastic constant C₆₆": -0.9}}, {"method": "OFR2", "program": "VASP 6.6.1", "structure_from": "OFR2", "calculation": "small strains", "values": {"elastic constant C₁₁": 122, "elastic constant C₁₂": 109, "elastic constant C₁₃": 99.6, "elastic constant C₃₃": 200, "elastic constant C₄₄": 34.2, "elastic constant C₆₆": 83.0}, "minus_measured": {"elastic constant C₁₁": -4, "elastic constant C₁₂": 17, "elastic constant C₁₃": 16.6, "elastic constant C₃₃": 8, "elastic constant C₄₄": -5.3, "elastic constant C₆₆": 2.3}}, {"method": "revTPSS", "program": "VASP 6.6.1", "structure_from": "revTPSS", "calculation": "small strains", "values": {"elastic constant C₁₁": 126, "elastic constant C₁₂": 92.4, "elastic constant C₁₃": 90.1, "elastic constant C₃₃": 191, "elastic constant C₄₄": 34.2, "elastic constant C₆₆": 80.6}, "minus_measured": {"elastic constant C₁₁": 0, "elastic constant C₁₂": 0.6, "elastic constant C₁₃": 7.1, "elastic constant C₃₃": -1, "elastic constant C₄₄": -5.3, "elastic constant C₆₆": -0.1}}, {"method": "r²SCAN", "program": "our DFT code", "structure_from": "r²SCAN", "calculation": "small strains", "values": {"elastic constant C₁₁": 133, "elastic constant C₁₂": 104, "elastic constant C₁₃": 97.6, "elastic constant C₃₃": 206, "elastic constant C₄₄": 37.7, "elastic constant C₆₆": 85.8}, "minus_measured": {"elastic constant C₁₁": 8, "elastic constant C₁₂": 12, "elastic constant C₁₃": 14.6, "elastic constant C₃₃": 14, "elastic constant C₄₄": -1.8, "elastic constant C₆₆": 5.1}, "vCPU_hours": 0.073, "longest_run": "Our DFT code, r²SCAN relaxation in a fixed cell for the elastic constants (6 atoms, 250 k-points, 5 steps): 23 s on 4 vCPUs (AMD EPYC)"}, {"method": "r²SCAN", "program": "VASP 6.6.1", "structure_from": "r²SCAN", "calculation": "small strains", "values": {"elastic constant C₁₁": 131, "elastic constant C₁₂": 105, "elastic constant C₁₃": 97.7, "elastic constant C₃₃": 206, "elastic constant C₄₄": 36.7, "elastic constant C₆₆": 86.4}, "minus_measured": {"elastic constant C₁₁": 6, "elastic constant C₁₂": 13, "elastic constant C₁₃": 14.7, "elastic constant C₃₃": 14, "elastic constant C₄₄": -2.8, "elastic constant C₆₆": 5.7}}, {"method": "r²SCAN+D3", "program": "our DFT code", "structure_from": "r²SCAN+D3", "calculation": "small strains", "values": {"elastic constant C₁₁": 132, "elastic constant C₁₂": 110, "elastic constant C₁₃": 99.5, "elastic constant C₃₃": 208, "elastic constant C₄₄": 38.4, "elastic constant C₆₆": 88.3}, "minus_measured": {"elastic constant C₁₁": 6, "elastic constant C₁₂": 18, "elastic constant C₁₃": 16.5, "elastic constant C₃₃": 16, "elastic constant C₄₄": -1.1, "elastic constant C₆₆": 7.6}, "vCPU_hours": 0.13, "longest_run": "Our DFT code, r²SCAN+D3 relaxation in a fixed cell for the elastic constants (6 atoms, 250 k-points, 5 steps): 59 s on 4 vCPUs (Intel Xeon)"}, {"method": "r²SCAN+D4", "program": "our DFT code", "structure_from": "r²SCAN+D4", "calculation": "small strains", "values": {"elastic constant C₁₁": 132, "elastic constant C₁₂": 109, "elastic constant C₁₃": 99.3, "elastic constant C₃₃": 208, "elastic constant C₄₄": 38.3, "elastic constant C₆₆": 87.8}, "minus_measured": {"elastic constant C₁₁": 6, "elastic constant C₁₂": 17, "elastic constant C₁₃": 16.3, "elastic constant C₃₃": 16, "elastic constant C₄₄": -1.2, "elastic constant C₆₆": 7.1}, "vCPU_hours": 0.22, "longest_run": "Our DFT code, r²SCAN+D4 relaxation in a fixed cell for the elastic constants (6 atoms, 250 k-points, 5 steps): 60 s on 4 vCPUs (Intel Xeon)"}, {"method": "r²SCAN+rVV10", "program": "our DFT code", "structure_from": "r²SCAN+rVV10", "calculation": "small strains", "values": {"elastic constant C₁₁": 129, "elastic constant C₁₂": 114, "elastic constant C₁₃": 101, "elastic constant C₃₃": 210, "elastic constant C₄₄": 38.5, "elastic constant C₆₆": 89.2}, "minus_measured": {"elastic constant C₁₁": 4, "elastic constant C₁₂": 22, "elastic constant C₁₃": 18, "elastic constant C₃₃": 18, "elastic constant C₄₄": -1.0, "elastic constant C₆₆": 8.5}, "vCPU_hours": 0.27, "longest_run": "Our DFT code, r²SCAN+rVV10 relaxation in a fixed cell for the elastic constants (6 atoms, 250 k-points, 4 steps): 37 s on 4 vCPUs (Intel Xeon)"}, {"method": "SCAN", "program": "VASP 6.6.1", "structure_from": "SCAN", "calculation": "small strains", "values": {"elastic constant C₁₁": 144, "elastic constant C₁₂": 106, "elastic constant C₁₃": 103, "elastic constant C₃₃": 234, "elastic constant C₄₄": 40.7, "elastic constant C₆₆": 89.8}, "minus_measured": {"elastic constant C₁₁": 18, "elastic constant C₁₂": 14, "elastic constant C₁₃": 20, "elastic constant C₃₃": 42, "elastic constant C₄₄": 1.2, "elastic constant C₆₆": 9.1}}], "hybrid functionals": [{"method": "B3LYP", "program": "our DFT code", "structure_from": "B3LYP", "calculation": "small strains in a hybrid", "notes": ["Our DFT code strained the relaxed crystal in B3LYP. Its stresses are corrected for a coarse k-mesh by runs of r²SCAN."], "values": {"elastic constant C₁₁": 122, "elastic constant C₁₂": 86.9, "elastic constant C₁₃": 85.3, "elastic constant C₃₃": 194, "elastic constant C₄₄": 36.0, "elastic constant C₆₆": 77.9}, "minus_measured": {"elastic constant C₁₁": -4, "elastic constant C₁₂": -4.9, "elastic constant C₁₃": 2.3, "elastic constant C₃₃": 2, "elastic constant C₄₄": -3.5, "elastic constant C₆₆": -2.8}, "vCPU_hours": 0.45, "longest_run": "Our DFT code, B3LYP relaxation in a fixed cell for the elastic constants (6 atoms, 54 k-points, 3 steps): 44 s on 16 vCPUs (AMD EPYC)"}, {"method": "HSE06", "program": "our DFT code", "structure_from": "HSE06", "calculation": "small strains in HSE06", "notes": ["Our DFT code strained the relaxed crystal in HSE06. Its stresses are corrected for a coarse k-mesh by runs of r²SCAN."], "values": {"elastic constant C₁₁": 126, "elastic constant C₁₂": 91.6, "elastic constant C₁₃": 88.7, "elastic constant C₃₃": 199, "elastic constant C₄₄": 37.2, "elastic constant C₆₆": 81.2}, "minus_measured": {"elastic constant C₁₁": 0, "elastic constant C₁₂": -0.2, "elastic constant C₁₃": 5.7, "elastic constant C₃₃": 7, "elastic constant C₄₄": -2.3, "elastic constant C₆₆": 0.5}, "vCPU_hours": 0.28, "longest_run": "Our DFT code, HSE06 relaxation in a fixed cell for the elastic constants (6 atoms, 54 k-points, 1 step): 16 s on 16 vCPUs (AMD EPYC)"}, {"method": "HSE06+D3", "program": "our DFT code", "structure_from": "HSE06+D3", "calculation": "small strains in HSE06", "notes": ["Our DFT code strained the relaxed crystal in HSE06+D3. Its stresses are corrected for a coarse k-mesh by runs of r²SCAN+rVV10."], "values": {"elastic constant C₁₁": 131, "elastic constant C₁₂": 103, "elastic constant C₁₃": 93.5, "elastic constant C₃₃": 204, "elastic constant C₄₄": 38.5, "elastic constant C₆₆": 87.3}, "minus_measured": {"elastic constant C₁₁": 6, "elastic constant C₁₂": 11, "elastic constant C₁₃": 10.5, "elastic constant C₃₃": 12, "elastic constant C₄₄": -1.0, "elastic constant C₆₆": 6.6}, "vCPU_hours": 1.2, "longest_run": "Our DFT code, HSE06+D3 relaxation in a fixed cell for the elastic constants (6 atoms, 54 k-points, 3 steps): 2.4 min on 16 vCPUs (Intel Xeon)"}, {"method": "HSEsol", "program": "our DFT code", "structure_from": "HSEsol", "calculation": "small strains in a hybrid", "notes": ["Our DFT code strained the relaxed crystal in HSEsol. Its stresses are corrected for a coarse k-mesh by runs of r²SCAN."], "values": {"elastic constant C₁₁": 139, "elastic constant C₁₂": 105, "elastic constant C₁₃": 99.0, "elastic constant C₃₃": 215, "elastic constant C₄₄": 39.5, "elastic constant C₆₆": 89.2}, "minus_measured": {"elastic constant C₁₁": 14, "elastic constant C₁₂": 13, "elastic constant C₁₃": 16.0, "elastic constant C₃₃": 23, "elastic constant C₄₄": 0.0, "elastic constant C₆₆": 8.5}, "vCPU_hours": 0.48, "longest_run": "Our DFT code, HSEsol relaxation in a fixed cell for the elastic constants (6 atoms, 54 k-points, 6 steps): 29 s on 16 vCPUs (AMD EPYC)"}, {"method": "PBE0", "program": "our DFT code", "structure_from": "PBE0", "calculation": "small strains in a hybrid", "notes": ["Our DFT code strained the relaxed crystal in PBE0. Its stresses are corrected for a coarse k-mesh by runs of r²SCAN."], "values": {"elastic constant C₁₁": 127, "elastic constant C₁₂": 92.8, "elastic constant C₁₃": 89.7, "elastic constant C₃₃": 201, "elastic constant C₄₄": 37.5, "elastic constant C₆₆": 81.9}, "minus_measured": {"elastic constant C₁₁": 2, "elastic constant C₁₂": 1.0, "elastic constant C₁₃": 6.7, "elastic constant C₃₃": 9, "elastic constant C₄₄": -2.0, "elastic constant C₆₆": 1.2}, "vCPU_hours": 0.27, "longest_run": "Our DFT code, PBE0 relaxation in a fixed cell for the elastic constants (6 atoms, 54 k-points, 1 step): 18 s on 16 vCPUs (AMD EPYC)"}, {"method": "r²SCAN0", "program": "our DFT code", "structure_from": "r²SCAN0", "calculation": "small strains in a hybrid", "notes": ["Our DFT code strained the relaxed crystal in r²SCAN0. Its stresses are corrected for a coarse k-mesh by runs of r²SCAN."], "values": {"elastic constant C₁₁": 142, "elastic constant C₁₂": 110, "elastic constant C₁₃": 100, "elastic constant C₃₃": 218, "elastic constant C₄₄": 41.3, "elastic constant C₆₆": 91.4}, "minus_measured": {"elastic constant C₁₁": 16, "elastic constant C₁₂": 18, "elastic constant C₁₃": 17, "elastic constant C₃₃": 26, "elastic constant C₄₄": 1.8, "elastic constant C₆₆": 10.7}, "vCPU_hours": 0.54, "longest_run": "Our DFT code, r²SCAN0 relaxation in a fixed cell for the elastic constants (6 atoms, 54 k-points, 6 steps): 36 s on 16 vCPUs (AMD EPYC)"}, {"method": "r²SCANh", "program": "our DFT code", "structure_from": "r²SCANh", "calculation": "small strains in a hybrid", "notes": ["Our DFT code strained the relaxed crystal in r²SCANh. Its stresses are corrected for a coarse k-mesh by runs of r²SCAN."], "values": {"elastic constant C₁₁": 136, "elastic constant C₁₂": 108, "elastic constant C₁₃": 98.7, "elastic constant C₃₃": 211, "elastic constant C₄₄": 39.2, "elastic constant C₆₆": 88.1}, "minus_measured": {"elastic constant C₁₁": 10, "elastic constant C₁₂": 16, "elastic constant C₁₃": 15.7, "elastic constant C₃₃": 19, "elastic constant C₄₄": -0.3, "elastic constant C₆₆": 7.4}, "vCPU_hours": 0.47, "longest_run": "Our DFT code, r²SCANh relaxation in a fixed cell for the elastic constants (6 atoms, 54 k-points, 5 steps): 37 s on 16 vCPUs (AMD EPYC)"}]}, "without_a_value": [{"methods": ["small strains, on rVV10 in VASP"], "why": "It ran, and gave no value of this that we count. Its report says: Stiffness: no reliable result. Two cells with opposite strains lie on average 0.04 meV per atom lower than they would if their stress were linear in the strain, so the stresses give no reliable elastic constants. That happens where the atoms are about to shift off their places, and any strain of that kind tips them."}]}